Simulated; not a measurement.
{"formula": "Ru", "space_group": "P6_3/mmc", "property": "cell", "units": {"volume": "Å³ per atom", "a": "Å", "c": "Å"}, "notes": ["The measured volume is a single paper's, mostly at room temperature, and other papers' can differ from it by 1 or 2%.", "A calculated cell leaves out zero-point and thermal expansion, unless its method names them.", "The starting structure is a measured one from the Crystallography Open Database, with 2 atoms in the primitive cell.", "A method without structure_from relaxed the crystal itself. Its time sums all of its runs on this crystal, with any search of magnetic orders. A method with structure_from starts from that ground state, whose runs its time leaves out, and so does one with relaxed_again_from, which then relaxes the crystal by its own method. Runs on elements and free atoms, which many crystals share, are mostly left out too. Machines differ, so like runs' times can differ severalfold. K-points are counted before symmetry."], "measured": [{"quantity": "volume", "value": 13.58, "conditions": "at an unlisted temperature", "source": "Zapiski Vserossijskogo Mineralogicheskogo Obshchestva 127, 41, 1998; COD 9017842"}, {"quantity": "a", "value": 2.706, "conditions": "at an unlisted temperature", "source": "Zapiski Vserossijskogo Mineralogicheskogo Obshchestva 127, 41, 1998; COD 9017842"}, {"quantity": "c", "value": 4.282, "conditions": "at an unlisted temperature", "source": "Zapiski Vserossijskogo Mineralogicheskogo Obshchestva 127, 41, 1998; COD 9017842"}], "calculated": {"the local density approximation": [{"method": "LDA", "program": "our DFT code", "values": {"volume": 13.09, "a": 2.675, "c": 4.223}, "minus_measured": {"volume": -0.49, "a": -0.031, "c": -0.059}, "volume_above_measured_percent": -3.6, "vCPU_hours": 0.027, "longest_run": "Our DFT code, LDA relaxation (2 atoms, 10,000 k-points, 4 steps): 9 s on 4 vCPUs (AMD EPYC)"}], "GGAs": [{"method": "AM05", "program": "VASP 6.6.1", "values": {"volume": 13.24, "a": 2.686, "c": 4.239}, "minus_measured": {"volume": -0.34, "a": -0.02, "c": -0.043}, "volume_above_measured_percent": -2.5}, {"method": "BLYP", "program": "our DFT code", "values": {"volume": 14.42, "a": 2.767, "c": 4.351}, "minus_measured": {"volume": 0.84, "a": 0.061, "c": 0.069}, "volume_above_measured_percent": 6.2, "vCPU_hours": 0.061, "longest_run": "Our DFT code, BLYP single point (4 atoms, 1,280 k-points, spin-polarised, light settings): 13 s on 4 vCPUs (Intel Xeon)"}, {"method": "PBE", "program": "our DFT code", "values": {"volume": 13.77, "a": 2.722, "c": 4.291}, "minus_measured": {"volume": 0.19, "a": 0.016, "c": 0.009}, "volume_above_measured_percent": 1.4, "vCPU_hours": 0.029, "longest_run": "Our DFT code, PBE relaxation (2 atoms, 9,216 k-points, 4 steps): 9 s on 4 vCPUs (AMD EPYC)"}, {"method": "PBEsol", "program": "our DFT code", "values": {"volume": 13.32, "a": 2.691, "c": 4.248}, "minus_measured": {"volume": -0.26, "a": -0.015, "c": -0.034}, "volume_above_measured_percent": -1.9, "vCPU_hours": 0.036, "longest_run": "Our DFT code, PBEsol relaxation (2 atoms, 10,000 k-points, 4 steps): 16 s on 4 vCPUs (Intel Xeon)"}, {"method": "revPBE", "program": "our DFT code", "values": {"volume": 13.91, "a": 2.731, "c": 4.305}, "minus_measured": {"volume": 0.33, "a": 0.025, "c": 0.023}, "volume_above_measured_percent": 2.4, "vCPU_hours": 0.062, "longest_run": "Our DFT code, revPBE single point (4 atoms, 1,280 k-points, spin-polarised, light settings): 13 s on 4 vCPUs (Intel Xeon)"}, {"method": "RPBE", "program": "our DFT code", "values": {"volume": 13.96, "a": 2.735, "c": 4.311}, "minus_measured": {"volume": 0.38, "a": 0.029, "c": 0.029}, "volume_above_measured_percent": 2.9, "vCPU_hours": 0.062, "longest_run": "Our DFT code, RPBE relaxation (2 atoms, 3,888 k-points, 6 steps): 13 s on 4 vCPUs (Intel Xeon)"}, {"method": "PBEsol, at 300 K with vibrations, on the crystal relaxed again in that", "program": "Our DFT code; the learned potential PET-OMAD; the learned potential PET-MAD; the learned potential PET-OMat", "relaxed_again_from": "r²SCAN", "calculation": "quasi-harmonic phonons", "notes": ["Learned potentials only chose its wavevectors and screened its stability."], "values": {"volume": 13.4}, "details": {"volume": "and 13.32 without them"}, "minus_measured": {"volume": -0.18}, "vCPU_hours": 0.33, "longest_run": "Our DFT code, PBEsol single point (8 atoms, 264 k-points, 541 eV cutoff): 26 s on 4 vCPUs (Intel Xeon)"}], "GGAs with dispersion forces": [{"method": "BEEF-vdW", "program": "VASP 6.6.1", "values": {"volume": 13.91, "a": 2.73, "c": 4.309}, "minus_measured": {"volume": 0.33, "a": 0.024, "c": 0.027}, "volume_above_measured_percent": 2.4}, {"method": "optB86b-vdW", "program": "VASP 6.6.1", "values": {"volume": 13.56, "a": 2.707, "c": 4.271}, "minus_measured": {"volume": -0.02, "a": 0.001, "c": -0.011}, "volume_above_measured_percent": -0.2}, {"method": "optB88-vdW", "program": "VASP 6.6.1", "values": {"volume": 13.81, "a": 2.724, "c": 4.295}, "minus_measured": {"volume": 0.23, "a": 0.018, "c": 0.013}, "volume_above_measured_percent": 1.7}, {"method": "PBE+D3", "program": "our DFT code", "values": {"volume": 13.44, "a": 2.699, "c": 4.262}, "minus_measured": {"volume": -0.14, "a": -0.007, "c": -0.02}, "volume_above_measured_percent": -1.0, "vCPU_hours": 0.028, "longest_run": "Our DFT code, PBE+D3 relaxation (2 atoms, 10,000 k-points, 4 steps): 10 s on 4 vCPUs (AMD EPYC)"}, {"method": "rev-vdW-DF2", "program": "VASP 6.6.1", "values": {"volume": 13.58, "a": 2.709, "c": 4.273}, "minus_measured": {"volume": 0.0, "a": 0.003, "c": -0.009}, "volume_above_measured_percent": 0.0}, {"method": "revPBE+D3", "program": "our DFT code", "values": {"volume": 13.29, "a": 2.688, "c": 4.247}, "minus_measured": {"volume": -0.29, "a": -0.018, "c": -0.035}, "volume_above_measured_percent": -2.1, "vCPU_hours": 0.037, "longest_run": "Our DFT code, revPBE+D3 relaxation (2 atoms, 10,000 k-points, 4 steps): 15 s on 4 vCPUs (Intel Xeon)"}, {"method": "rVV10", "program": "VASP 6.6.1", "values": {"volume": 14.15, "a": 2.746, "c": 4.333}, "minus_measured": {"volume": 0.57, "a": 0.04, "c": 0.051}, "volume_above_measured_percent": 4.2}, {"method": "vdW-DF-cx", "program": "VASP 6.6.1", "values": {"volume": 13.39, "a": 2.696, "c": 4.255}, "minus_measured": {"volume": -0.19, "a": -0.01, "c": -0.027}, "volume_above_measured_percent": -1.3}, {"method": "vdW-DF2", "program": "VASP 6.6.1", "values": {"volume": 14.86, "a": 2.793, "c": 4.4}, "minus_measured": {"volume": 1.28, "a": 0.087, "c": 0.118}, "volume_above_measured_percent": 9.4}, {"method": "vdW-DF3-opt2", "program": "VASP 6.6.1", "values": {"volume": 13.55, "a": 2.707, "c": 4.27}, "minus_measured": {"volume": -0.03, "a": 0.001, "c": -0.012}, "volume_above_measured_percent": -0.2}], "meta-GGAs": [{"method": "LAK", "program": "VASP 6.6.1", "values": {"volume": 14.01, "a": 2.739, "c": 4.312}, "minus_measured": {"volume": 0.43, "a": 0.033, "c": 0.03}, "volume_above_measured_percent": 3.2}, {"method": "MS2", "program": "VASP 6.6.1", "values": {"volume": 13.36, "a": 2.695, "c": 4.249}, "minus_measured": {"volume": -0.22, "a": -0.011, "c": -0.033}, "volume_above_measured_percent": -1.6}, {"method": "OFR2", "program": "VASP 6.6.1", "values": {"volume": 13.38, "a": 2.696, "c": 4.251}, "minus_measured": {"volume": -0.2, "a": -0.01, "c": -0.031}, "volume_above_measured_percent": -1.4}, {"method": "revTPSS", "program": "VASP 6.6.1", "values": {"volume": 13.37, "a": 2.694, "c": 4.254}, "minus_measured": {"volume": -0.21, "a": -0.012, "c": -0.028}, "volume_above_measured_percent": -1.6}, {"method": "r²SCAN", "program": "our DFT code", "values": {"volume": 13.49, "a": 2.704, "c": 4.261}, "minus_measured": {"volume": -0.09, "a": -0.002, "c": -0.021}, "volume_above_measured_percent": -0.6, "vCPU_hours": 0.088, "longest_run": "Our DFT code, r²SCAN relaxation (2 atoms, 9,216 k-points, 4 steps): 26 s on 4 vCPUs (Intel Xeon)"}, {"method": "r²SCAN", "program": "VASP 6.6.1", "values": {"volume": 13.49, "a": 2.704, "c": 4.26}, "minus_measured": {"volume": -0.09, "a": -0.002, "c": -0.022}, "volume_above_measured_percent": -0.6}, {"method": "r²SCAN+D3", "program": "our DFT code", "values": {"volume": 13.35, "a": 2.694, "c": 4.249}, "minus_measured": {"volume": -0.23, "a": -0.012, "c": -0.033}, "volume_above_measured_percent": -1.7, "vCPU_hours": 0.047, "longest_run": "Our DFT code, r²SCAN+D3 relaxation (2 atoms, 10,000 k-points, 4 steps): 12 s on 4 vCPUs (AMD EPYC)"}, {"method": "r²SCAN+D4", "program": "our DFT code", "values": {"volume": 13.42, "a": 2.699, "c": 4.255}, "minus_measured": {"volume": -0.16, "a": -0.007, "c": -0.027}, "volume_above_measured_percent": -1.2, "vCPU_hours": 0.06, "longest_run": "Our DFT code, r²SCAN+D4 relaxation (2 atoms, 10,000 k-points, 4 steps): 22 s on 4 vCPUs (Intel Xeon)"}, {"method": "r²SCAN+rVV10", "program": "our DFT code", "values": {"volume": 13.39, "a": 2.696, "c": 4.252}, "minus_measured": {"volume": -0.19, "a": -0.01, "c": -0.03}, "volume_above_measured_percent": -1.4, "vCPU_hours": 0.089, "longest_run": "Our DFT code, r²SCAN+rVV10 relaxation (2 atoms, 3,888 k-points, 5 steps): 12 s on 4 vCPUs (AMD EPYC)"}, {"method": "SCAN", "program": "VASP 6.6.1", "values": {"volume": 13.35, "a": 2.696, "c": 4.243}, "minus_measured": {"volume": -0.23, "a": -0.01, "c": -0.039}, "volume_above_measured_percent": -1.7}, {"method": "r²SCAN, at 300 K with vibrations", "program": "Our DFT code; the learned potential PET-OMAD; the learned potential PET-MAD; the learned potential PET-OMat", "structure_from": "r²SCAN", "calculation": "quasi-harmonic phonons", "notes": ["Learned potentials only chose its wavevectors and screened its stability."], "values": {"volume": 13.58}, "details": {"volume": "and 13.49 without them"}, "minus_measured": {"volume": 0.0}, "vCPU_hours": 0.67, "longest_run": "Our DFT code, r²SCAN single point (8 atoms, 288 k-points): 57 s on 4 vCPUs (Intel Xeon)"}], "hybrid functionals": [{"method": "B3LYP", "program": "our DFT code", "values": {"volume": 13.8, "a": 2.728, "c": 4.282}, "minus_measured": {"volume": 0.22, "a": 0.022, "c": 0.0}, "volume_above_measured_percent": 1.6, "vCPU_hours": 1.9, "longest_run": "Our DFT code, B3LYP single point (2 atoms, 2,025 k-points, spin-polarised): 2.2 min on 16 vCPUs (Intel Xeon)"}, {"method": "HSE06", "program": "our DFT code", "values": {"volume": 13.19, "a": 2.683, "c": 4.232}, "minus_measured": {"volume": -0.39, "a": -0.023, "c": -0.05}, "volume_above_measured_percent": -2.8, "vCPU_hours": 1.4, "longest_run": "Our DFT code, HSE06 relaxation (2 atoms, 2,025 k-points, 5 steps): 2.6 min on 16 vCPUs (AMD EPYC)"}, {"method": "HSE06+D3", "program": "our DFT code", "values": {"volume": 12.82, "a": 2.657, "c": 4.196}, "minus_measured": {"volume": -0.76, "a": -0.049, "c": -0.086}, "volume_above_measured_percent": -5.5, "vCPU_hours": 1.6, "longest_run": "Our DFT code, HSE06+D3 relaxation (2 atoms, 2,025 k-points, 5 steps): 2.0 min on 16 vCPUs (AMD EPYC)"}, {"method": "HSEsol", "program": "our DFT code", "values": {"volume": 12.95, "a": 2.666, "c": 4.207}, "minus_measured": {"volume": -0.63, "a": -0.04, "c": -0.075}, "volume_above_measured_percent": -4.6, "vCPU_hours": 1.3, "longest_run": "Our DFT code, HSEsol relaxation (2 atoms, 2,025 k-points, 5 steps): 2.0 min on 16 vCPUs (AMD EPYC)"}, {"method": "PBE0", "program": "our DFT code", "values": {"volume": 13.2, "a": 2.684, "c": 4.23}, "minus_measured": {"volume": -0.38, "a": -0.022, "c": -0.052}, "volume_above_measured_percent": -2.8, "vCPU_hours": 1.9, "longest_run": "Our DFT code, PBE0 relaxation (2 atoms, 2,025 k-points, 5 steps): 2.6 min on 16 vCPUs (Intel Xeon)"}, {"method": "r²SCAN0", "program": "our DFT code", "values": {"volume": 13.05, "a": 2.676, "c": 4.21}, "minus_measured": {"volume": -0.53, "a": -0.03, "c": -0.072}, "volume_above_measured_percent": -3.9, "vCPU_hours": 1.8, "longest_run": "Our DFT code, r²SCAN0 relaxation (2 atoms, 2,025 k-points, 5 steps): 2.7 min on 16 vCPUs (Intel Xeon)"}, {"method": "r²SCANh", "program": "our DFT code", "values": {"volume": 13.31, "a": 2.691, "c": 4.245}, "minus_measured": {"volume": -0.27, "a": -0.015, "c": -0.037}, "volume_above_measured_percent": -2.0, "vCPU_hours": 1.4, "longest_run": "Our DFT code, r²SCANh relaxation (2 atoms, 2,025 k-points, 5 steps): 2.3 min on 16 vCPUs (Intel Xeon)"}]}, "without_a_value": [{"methods": ["AFQMC on the volume, on r²SCAN in our DFT code"], "why": "Our set-up doesn't run it: As it's set up here, AFQMC walks closed shells at one k-point, so it takes only an insulator without moments, and this crystal isn't one."}]}